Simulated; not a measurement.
{"formula": "Rh", "space_group": "Fm-3m", "property": "formation and cohesive energy", "units": {"cohesive energy": "eV per atom"}, "notes": ["A measured cohesive energy includes spin–orbit coupling, which usually lowers it, and which matters only with heavier elements. Zero-point motion, which a calculated one leaves out, lowers it too, unless that has been taken out.", "The measured volume is a single paper's, mostly at room temperature, and other papers' can differ from it by 1 or 2%.", "The starting structure is a measured one from the Crystallography Open Database, with 1 atom in the primitive cell.", "A method without structure_from relaxed the crystal itself. Its time sums all of its runs on this crystal, with any search of magnetic orders. A method with structure_from starts from that ground state, whose runs its time leaves out, and so does one with relaxed_again_from, which then relaxes the crystal by its own method. Runs on elements and free atoms, which many crystals share, are mostly left out too. Machines differ, so like runs' times can differ severalfold. K-points are counted before symmetry."], "measured": [{"quantity": "cohesive energy", "value": 5.78, "conditions": "with the zero-point energy taken out", "source": "quoted by Jana and Śmiga, arXiv:2611.38481, 2026"}], "calculated": {"meta-GGAs": [{"method": "r²SCAN", "program": "our DFT code", "values": {"cohesive energy": 5.44}, "minus_measured": {"cohesive energy": -0.34}, "volume_above_measured_percent": -0.2, "vCPU_hours": 0.032, "longest_run": "Our DFT code, r²SCAN single point (2 atoms, 2,048 k-points, spin-polarised, light settings): 8 s on 4 vCPUs (AMD EPYC)"}, {"method": "r²SCAN", "program": "VASP 6.6.1", "values": {"cohesive energy": 5.42}, "minus_measured": {"cohesive energy": -0.36}, "volume_above_measured_percent": -0.2}, {"method": "r²SCAN+rVV10", "program": "our DFT code", "values": {"cohesive energy": 5.82}, "minus_measured": {"cohesive energy": 0.04}, "volume_above_measured_percent": -1.2, "vCPU_hours": 0.046, "longest_run": "Our DFT code, r²SCAN+rVV10 single point (2 atoms, 2,048 k-points, spin-polarised, light settings): 9 s on 4 vCPUs (AMD EPYC)"}]}}